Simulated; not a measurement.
{"formula": "ZnS", "space_group": "F-43m", "property": "optical phonons", "units": {"highest phonon at Γ without LO–TO splitting": "cm⁻¹"}, "notes": ["A measured frequency includes anharmonicity, which a harmonic one leaves out, and a mode that the measurement doesn't see can lie higher.", "The starting structure is a measured one from the Crystallography Open Database, with 2 atoms in the primitive cell.", "A method without structure_from relaxed the crystal itself. Its time sums all of its runs on this crystal, with any search of magnetic orders. A method with structure_from starts from that ground state, whose runs its time leaves out, and so does one with relaxed_again_from, which then relaxes the crystal by its own method. Runs on elements and free atoms, which many crystals share, are mostly left out too. Machines differ, so like runs' times can differ severalfold. K-points are counted before symmetry."], "measured": [{"quantity": "highest zone-centre phonon that isn't an LO mode", "value": 278, "conditions": "at 16 K, by Raman scattering", "source": "Serrano et al., Physical Review B, 2004"}], "calculated": {"learned potentials": [{"method": "PET-MAD, harmonic, on a structure that the potential relaxed and DFT didn't", "program": "the learned potential PET-MAD", "relaxed_again_from": "r²SCAN", "calculation": "harmonic phonons in a learned potential", "values": {"highest phonon at Γ without LO–TO splitting": 277}, "minus_measured": {"highest phonon at Γ without LO–TO splitting": -1}, "vCPU_hours": 0.02, "longest_run": "phonopy, phonon spectrum and thermal properties from given force constants (2 atoms): 2 s on 4 vCPUs (AMD EPYC)"}, {"method": "PET-OMAD, harmonic, on a structure that the potential relaxed and DFT didn't", "program": "the learned potential PET-OMAD", "relaxed_again_from": "r²SCAN", "calculation": "harmonic phonons in a learned potential", "values": {"highest phonon at Γ without LO–TO splitting": 278}, "minus_measured": {"highest phonon at Γ without LO–TO splitting": 0}, "vCPU_hours": 0.016, "longest_run": "phonopy, phonon spectrum and thermal properties from given force constants (2 atoms): 2 s on 4 vCPUs (AMD EPYC)"}, {"method": "PET-OMat, harmonic, on a structure that the potential relaxed and DFT didn't", "program": "the learned potential PET-OMat", "relaxed_again_from": "r²SCAN", "calculation": "harmonic phonons in a learned potential", "values": {"highest phonon at Γ without LO–TO splitting": 260}, "minus_measured": {"highest phonon at Γ without LO–TO splitting": -18}, "vCPU_hours": 0.018, "longest_run": "phonopy, phonon spectrum and thermal properties from given force constants (2 atoms): 2 s on 4 vCPUs (AMD EPYC)"}], "the local density approximation": [{"method": "LDA", "program": "our DFT code", "structure_from": "LDA", "calculation": "lattice dynamics at Γ", "values": {"highest phonon at Γ without LO–TO splitting": 291}, "minus_measured": {"highest phonon at Γ without LO–TO splitting": 13}, "vCPU_hours": 0.0033, "longest_run": "Our DFT code, LDA DFPT Γ-point phonons with their ground state (2 atoms, 7×7×7 k-mesh): 3 s on 4 vCPUs (Intel Xeon)"}], "GGAs": [{"method": "AM05", "program": "VASP 6.6.1", "structure_from": "AM05", "calculation": "lattice dynamics at Γ", "values": {"highest phonon at Γ without LO–TO splitting": 273}, "minus_measured": {"highest phonon at Γ without LO–TO splitting": -5}}, {"method": "BLYP", "program": "our DFT code", "structure_from": "BLYP", "calculation": "lattice dynamics at Γ", "values": {"highest phonon at Γ without LO–TO splitting": 241}, "minus_measured": {"highest phonon at Γ without LO–TO splitting": -37}, "vCPU_hours": 0.013, "longest_run": "Our DFT code, BLYP DFPT Γ-point phonons with their ground state (2 atoms, 7×7×7 k-mesh): 12 s on 4 vCPUs (Intel Xeon)"}, {"method": "PBE", "program": "our DFT code", "structure_from": "PBE", "calculation": "lattice dynamics at Γ", "values": {"highest phonon at Γ without LO–TO splitting": 260}, "minus_measured": {"highest phonon at Γ without LO–TO splitting": -18}, "vCPU_hours": 0.0056, "longest_run": "Our DFT code, PBE DFPT Γ-point phonons with their ground state (2 atoms, 7×7×7 k-mesh): 5 s on 4 vCPUs (Intel Xeon)"}, {"method": "PBEsol", "program": "our DFT code", "structure_from": "PBEsol", "calculation": "lattice dynamics at Γ", "values": {"highest phonon at Γ without LO–TO splitting": 279}, "minus_measured": {"highest phonon at Γ without LO–TO splitting": 1}, "vCPU_hours": 0.0056, "longest_run": "Our DFT code, PBEsol DFPT Γ-point phonons with their ground state (2 atoms, 7×7×7 k-mesh): 5 s on 4 vCPUs (Intel Xeon)"}, {"method": "revPBE", "program": "our DFT code", "structure_from": "revPBE", "calculation": "lattice dynamics at Γ", "values": {"highest phonon at Γ without LO–TO splitting": 250}, "minus_measured": {"highest phonon at Γ without LO–TO splitting": -28}, "vCPU_hours": 0.0078, "longest_run": "Our DFT code, revPBE DFPT Γ-point phonons with their ground state (2 atoms, 7×7×7 k-mesh): 7 s on 4 vCPUs (Intel Xeon)"}, {"method": "RPBE", "program": "our DFT code", "structure_from": "RPBE", "calculation": "lattice dynamics at Γ", "values": {"highest phonon at Γ without LO–TO splitting": 246}, "minus_measured": {"highest phonon at Γ without LO–TO splitting": -32}, "vCPU_hours": 0.0078, "longest_run": "Our DFT code, RPBE DFPT Γ-point phonons with their ground state (2 atoms, 7×7×7 k-mesh): 7 s on 4 vCPUs (Intel Xeon)"}], "GGAs with dispersion forces": [{"method": "BEEF-vdW", "program": "VASP 6.6.1", "structure_from": "BEEF-vdW", "calculation": "lattice dynamics at Γ", "values": {"highest phonon at Γ without LO–TO splitting": 252}, "minus_measured": {"highest phonon at Γ without LO–TO splitting": -26}}, {"method": "optB86b-vdW", "program": "VASP 6.6.1", "structure_from": "optB86b-vdW", "calculation": "lattice dynamics at Γ", "values": {"highest phonon at Γ without LO–TO splitting": 270}, "minus_measured": {"highest phonon at Γ without LO–TO splitting": -8}}, {"method": "optB88-vdW", "program": "VASP 6.6.1", "structure_from": "optB88-vdW", "calculation": "lattice dynamics at Γ", "values": {"highest phonon at Γ without LO–TO splitting": 265}, "minus_measured": {"highest phonon at Γ without LO–TO splitting": -13}}, {"method": "PBE+D3", "program": "our DFT code", "structure_from": "PBE+D3", "calculation": "lattice dynamics at Γ", "values": {"highest phonon at Γ without LO–TO splitting": 278}, "minus_measured": {"highest phonon at Γ without LO–TO splitting": 0}, "vCPU_hours": 0.0078, "longest_run": "Our DFT code, PBE+D3 DFPT Γ-point phonons with their ground state (2 atoms, 7×7×7 k-mesh): 7 s on 4 vCPUs (Intel Xeon)"}, {"method": "rev-vdW-DF2", "program": "VASP 6.6.1", "structure_from": "rev-vdW-DF2", "calculation": "lattice dynamics at Γ", "values": {"highest phonon at Γ without LO–TO splitting": 268}, "minus_measured": {"highest phonon at Γ without LO–TO splitting": -10}}, {"method": "revPBE+D3", "program": "our DFT code", "structure_from": "revPBE+D3", "calculation": "lattice dynamics at Γ", "values": {"highest phonon at Γ without LO–TO splitting": 286}, "minus_measured": {"highest phonon at Γ without LO–TO splitting": 8}, "vCPU_hours": 0.0078, "longest_run": "Our DFT code, revPBE+D3 DFPT Γ-point phonons with their ground state (2 atoms, 7×7×7 k-mesh): 7 s on 4 vCPUs (Intel Xeon)"}, {"method": "rVV10", "program": "VASP 6.6.1", "structure_from": "rVV10", "calculation": "lattice dynamics at Γ", "values": {"highest phonon at Γ without LO–TO splitting": 259}, "minus_measured": {"highest phonon at Γ without LO–TO splitting": -19}}, {"method": "vdW-DF-cx", "program": "VASP 6.6.1", "structure_from": "vdW-DF-cx", "calculation": "lattice dynamics at Γ", "values": {"highest phonon at Γ without LO–TO splitting": 276}, "minus_measured": {"highest phonon at Γ without LO–TO splitting": -2}}, {"method": "vdW-DF2", "program": "VASP 6.6.1", "structure_from": "vdW-DF2", "calculation": "lattice dynamics at Γ", "values": {"highest phonon at Γ without LO–TO splitting": 235}, "minus_measured": {"highest phonon at Γ without LO–TO splitting": -43}}, {"method": "vdW-DF3-opt2", "program": "VASP 6.6.1", "structure_from": "vdW-DF3-opt2", "calculation": "lattice dynamics at Γ", "values": {"highest phonon at Γ without LO–TO splitting": 271}, "minus_measured": {"highest phonon at Γ without LO–TO splitting": -7}}], "meta-GGAs": [{"method": "LAK", "program": "VASP 6.6.1", "structure_from": "LAK", "calculation": "lattice dynamics at Γ", "values": {"highest phonon at Γ without LO–TO splitting": 270}, "minus_measured": {"highest phonon at Γ without LO–TO splitting": -8}}, {"method": "MS2", "program": "VASP 6.6.1", "structure_from": "MS2", "calculation": "lattice dynamics at Γ", "values": {"highest phonon at Γ without LO–TO splitting": 276}, "minus_measured": {"highest phonon at Γ without LO–TO splitting": -2}}, {"method": "OFR2", "program": "VASP 6.6.1", "structure_from": "OFR2", "calculation": "lattice dynamics at Γ", "values": {"highest phonon at Γ without LO–TO splitting": 279}, "minus_measured": {"highest phonon at Γ without LO–TO splitting": 1}}, {"method": "revTPSS", "program": "VASP 6.6.1", "structure_from": "revTPSS", "calculation": "lattice dynamics at Γ", "values": {"highest phonon at Γ without LO–TO splitting": 265}, "minus_measured": {"highest phonon at Γ without LO–TO splitting": -13}}, {"method": "r²SCAN", "program": "our DFT code", "structure_from": "r²SCAN", "calculation": "lattice dynamics at Γ", "values": {"highest phonon at Γ without LO–TO splitting": 273}, "minus_measured": {"highest phonon at Γ without LO–TO splitting": -5}, "vCPU_hours": 0.019, "longest_run": "Our DFT code, r²SCAN DFPT Γ-point phonons with their ground state (2 atoms, 7×7×7 k-mesh): 17 s on 4 vCPUs (Intel Xeon)"}, {"method": "r²SCAN+D3", "program": "our DFT code", "structure_from": "r²SCAN+D3", "calculation": "lattice dynamics at Γ", "values": {"highest phonon at Γ without LO–TO splitting": 281}, "minus_measured": {"highest phonon at Γ without LO–TO splitting": 3}, "vCPU_hours": 0.027, "longest_run": "Our DFT code, r²SCAN+D3 DFPT Γ-point phonons with their ground state (2 atoms, 7×7×7 k-mesh): 24 s on 4 vCPUs (Intel Xeon)"}, {"method": "r²SCAN+D4", "program": "our DFT code", "structure_from": "r²SCAN+D4", "calculation": "lattice dynamics at Γ", "values": {"highest phonon at Γ without LO–TO splitting": 279}, "minus_measured": {"highest phonon at Γ without LO–TO splitting": 1}, "vCPU_hours": 0.0056, "longest_run": "Our DFT code, r²SCAN+D4 finite-difference Γ-point phonons with their ground state (2 atoms, 7×7×7 k-mesh): 5 s on 4 vCPUs (Intel Xeon)"}, {"method": "r²SCAN+rVV10", "program": "our DFT code", "structure_from": "r²SCAN+rVV10", "calculation": "lattice dynamics at Γ", "values": {"highest phonon at Γ without LO–TO splitting": 279}, "minus_measured": {"highest phonon at Γ without LO–TO splitting": 1}, "vCPU_hours": 0.014, "longest_run": "Our DFT code, r²SCAN+rVV10 finite-difference Γ-point phonons with their ground state (2 atoms, 7×7×7 k-mesh): 13 s on 4 vCPUs (Intel Xeon)"}, {"method": "r²SCAN-L", "program": "VASP 6.6.1", "structure_from": "r²SCAN-L", "calculation": "lattice dynamics at Γ", "values": {"highest phonon at Γ without LO–TO splitting": 268}, "minus_measured": {"highest phonon at Γ without LO–TO splitting": -10}}, {"method": "SCAN", "program": "VASP 6.6.1", "structure_from": "SCAN", "calculation": "lattice dynamics at Γ", "values": {"highest phonon at Γ without LO–TO splitting": 272}, "minus_measured": {"highest phonon at Γ without LO–TO splitting": -6}}], "hybrid functionals": [{"method": "B3LYP", "program": "our DFT code", "structure_from": "B3LYP", "calculation": "lattice dynamics at Γ", "values": {"highest phonon at Γ without LO–TO splitting": 255}, "minus_measured": {"highest phonon at Γ without LO–TO splitting": -23}, "vCPU_hours": 0.33, "longest_run": "Our DFT code, B3LYP DFPT Γ-point phonons with their ground state (2 atoms, 7×7×7 k-mesh): 75 s on 16 vCPUs (Intel Xeon)"}, {"method": "HSE06", "program": "our DFT code", "structure_from": "HSE06", "calculation": "lattice dynamics at Γ", "values": {"highest phonon at Γ without LO–TO splitting": 271}, "minus_measured": {"highest phonon at Γ without LO–TO splitting": -7}, "vCPU_hours": 0.12, "longest_run": "Our DFT code, HSE06 DFPT Γ-point phonons with their ground state (2 atoms, 7×7×7 k-mesh): 26 s on 16 vCPUs (Intel Xeon)"}, {"method": "HSE06+D3", "program": "our DFT code", "structure_from": "HSE06+D3", "calculation": "lattice dynamics at Γ", "values": {"highest phonon at Γ without LO–TO splitting": 289}, "minus_measured": {"highest phonon at Γ without LO–TO splitting": 11}, "vCPU_hours": 0.2, "longest_run": "Our DFT code, HSE06+D3 DFPT Γ-point phonons with their ground state (2 atoms, 7×7×7 k-mesh): 45 s on 16 vCPUs (Intel Xeon)"}, {"method": "HSEsol", "program": "our DFT code", "structure_from": "HSEsol", "calculation": "lattice dynamics at Γ", "values": {"highest phonon at Γ without LO–TO splitting": 284}, "minus_measured": {"highest phonon at Γ without LO–TO splitting": 6}, "vCPU_hours": 0.26, "longest_run": "Our DFT code, HSEsol DFPT Γ-point phonons with their ground state (2 atoms, 7×7×7 k-mesh): 59 s on 16 vCPUs (Intel Xeon)"}, {"method": "PBE0", "program": "our DFT code", "structure_from": "PBE0", "calculation": "lattice dynamics at Γ", "values": {"highest phonon at Γ without LO–TO splitting": 272}, "minus_measured": {"highest phonon at Γ without LO–TO splitting": -6}, "vCPU_hours": 0.16, "longest_run": "Our DFT code, PBE0 DFPT Γ-point phonons with their ground state (2 atoms, 7×7×7 k-mesh): 36 s on 16 vCPUs (Intel Xeon)"}, {"method": "r²SCAN0", "program": "our DFT code", "structure_from": "r²SCAN0", "calculation": "lattice dynamics at Γ", "values": {"highest phonon at Γ without LO–TO splitting": 279}, "minus_measured": {"highest phonon at Γ without LO–TO splitting": 1}, "vCPU_hours": 0.22, "longest_run": "Our DFT code, r²SCAN0 DFPT Γ-point phonons with their ground state (2 atoms, 7×7×7 k-mesh): 50 s on 16 vCPUs (Intel Xeon)"}, {"method": "r²SCANh", "program": "our DFT code", "structure_from": "r²SCANh", "calculation": "lattice dynamics at Γ", "values": {"highest phonon at Γ without LO–TO splitting": 275}, "minus_measured": {"highest phonon at Γ without LO–TO splitting": -3}, "vCPU_hours": 0.33, "longest_run": "Our DFT code, r²SCANh DFPT Γ-point phonons with their ground state (2 atoms, 7×7×7 k-mesh): 74 s on 16 vCPUs (Intel Xeon)"}]}}